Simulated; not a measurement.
{"formula": "CeRu2Si2", "space_group": "I4/mmm", "property": "Sommerfeld coefficient", "units": {"Sommerfeld coefficient": "mJ/(mol K²)"}, "notes": ["A measured coefficient includes the enhancement of the electrons' mass by phonons and by spin fluctuations.", "The measured volume is a single paper's, mostly at room temperature, and other papers' can differ from it by 1 or 2%.", "A value from a ground state's bands leaves out spin–orbit coupling.", "The starting structure is a measured one from the Crystallography Open Database, with 5 atoms in the primitive cell.", "Each ground state has the lowest of a few collinear magnetic orders, which needn't be the real crystal's.", "A method without structure_from relaxed the crystal itself. Its time sums all of its runs on this crystal, with any search of magnetic orders. A method with structure_from starts from that ground state, whose runs its time leaves out, and so does one with relaxed_again_from, which then relaxes the crystal by its own method. Runs on elements and free atoms, which many crystals share, are mostly left out too. Machines differ, so like runs' times can differ severalfold. K-points are counted before symmetry."], "measured": [{"quantity": "Sommerfeld coefficient", "value": 350, "source": "quoted by Takahashi et al., arXiv:cond-mat/0212238, 2002"}], "calculated": {"the local density approximation": [{"method": "LDA's bands alone, averaged over about 0.1 eV", "program": "our DFT code", "values": {"Sommerfeld coefficient": 12.7}, "minus_measured": {"Sommerfeld coefficient": -337.3}, "volume_above_measured_percent": -5.2, "magnetic_order": "none", "vCPU_hours": 0.29, "longest_run": "Our DFT code, LDA single point (10 atoms, 216 k-points, spin-polarised, light settings): 48 s on 4 vCPUs (Intel Xeon)"}], "GGAs": [{"method": "AM05's bands alone, averaged over about 0.1 eV", "program": "VASP 6.6.1", "values": {"Sommerfeld coefficient": 12.9}, "minus_measured": {"Sommerfeld coefficient": -337.1}, "volume_above_measured_percent": -3.8, "magnetic_order": "none"}, {"method": "BLYP's bands alone, averaged over about 0.1 eV", "program": "our DFT code", "qualified_as": {"Sommerfeld coefficient": "in its own ferromagnetic order"}, "values": {"Sommerfeld coefficient": 17.4}, "minus_measured": {"Sommerfeld coefficient": -332.6}, "volume_above_measured_percent": 5.9, "magnetic_order": "ferromagnetic, undecided", "vCPU_hours": 0.41, "longest_run": "Our DFT code, BLYP single point (20 atoms, 98 k-points, spin-polarised, light settings): 78 s on 4 vCPUs (AMD EPYC)"}, {"method": "PBE's bands alone, averaged over about 0.1 eV", "program": "our DFT code", "qualified_as": {"Sommerfeld coefficient": "in its own antiferromagnetic order"}, "values": {"Sommerfeld coefficient": 11.9}, "minus_measured": {"Sommerfeld coefficient": -338.1}, "volume_above_measured_percent": -0.3, "magnetic_order": "antiferromagnetic, undecided", "vCPU_hours": 2.4, "longest_run": "Our DFT code, PBE single point (5 atoms, 1,125 k-points, spin-polarised): 64 s on 16 vCPUs (AMD EPYC)"}, {"method": "PBEsol's bands alone, averaged over about 0.1 eV", "program": "our DFT code", "qualified_as": {"Sommerfeld coefficient": "in its own antiferromagnetic order"}, "values": {"Sommerfeld coefficient": 11.9}, "minus_measured": {"Sommerfeld coefficient": -338.1}, "volume_above_measured_percent": -3.4, "magnetic_order": "antiferromagnetic, undecided", "vCPU_hours": 1.1, "longest_run": "Our DFT code, PBEsol single point (10 atoms, 576 k-points, spin-polarised): 43 s on 4 vCPUs (AMD EPYC)"}, {"method": "revPBE's bands alone, averaged over about 0.1 eV", "program": "our DFT code", "qualified_as": {"Sommerfeld coefficient": "in its own antiferromagnetic order"}, "values": {"Sommerfeld coefficient": 12.1}, "minus_measured": {"Sommerfeld coefficient": -337.9}, "volume_above_measured_percent": 1.0, "magnetic_order": "antiferromagnetic, undecided", "vCPU_hours": 2.1, "longest_run": "Our DFT code, revPBE single point (10 atoms, 576 k-points, spin-polarised): 64 s on 16 vCPUs (Intel Xeon)"}, {"method": "RPBE's bands alone, averaged over about 0.1 eV", "program": "our DFT code", "qualified_as": {"Sommerfeld coefficient": "in its own antiferromagnetic order"}, "values": {"Sommerfeld coefficient": 12.2}, "minus_measured": {"Sommerfeld coefficient": -337.8}, "volume_above_measured_percent": 1.5, "magnetic_order": "antiferromagnetic, undecided", "vCPU_hours": 0.59, "longest_run": "Our DFT code, RPBE single point (10 atoms, 576 k-points, spin-polarised): 53 s on 4 vCPUs (AMD EPYC)"}], "GGAs with dispersion forces": [{"method": "PBE+D3's bands alone, averaged over about 0.1 eV", "program": "our DFT code", "qualified_as": {"Sommerfeld coefficient": "in its own antiferromagnetic order"}, "values": {"Sommerfeld coefficient": 11.6}, "minus_measured": {"Sommerfeld coefficient": -338.4}, "volume_above_measured_percent": -3.5, "magnetic_order": "antiferromagnetic, undecided", "vCPU_hours": 1.8, "longest_run": "Our DFT code, PBE+D3 single point (10 atoms, 576 k-points, spin-polarised): 92 s on 4 vCPUs (AMD EPYC)"}, {"method": "revPBE+D3's bands alone, averaged over about 0.1 eV", "program": "our DFT code", "qualified_as": {"Sommerfeld coefficient": "in its own antiferromagnetic order"}, "values": {"Sommerfeld coefficient": 11.5}, "minus_measured": {"Sommerfeld coefficient": -338.5}, "volume_above_measured_percent": -4.9, "magnetic_order": "antiferromagnetic, undecided", "vCPU_hours": 1.4, "longest_run": "Our DFT code, revPBE+D3 single point (10 atoms, 576 k-points, spin-polarised): 1.8 min on 4 vCPUs (AMD EPYC)"}, {"method": "vdW-DF-cx's bands alone, averaged over about 0.1 eV", "program": "VASP 6.6.1", "values": {"Sommerfeld coefficient": 13.3}, "minus_measured": {"Sommerfeld coefficient": -336.7}, "volume_above_measured_percent": -2.7, "magnetic_order": "none"}, {"method": "vdW-DF2's bands alone, averaged over about 0.1 eV", "program": "VASP 6.6.1", "qualified_as": {"Sommerfeld coefficient": "in its own ferromagnetic order"}, "values": {"Sommerfeld coefficient": 13.5}, "minus_measured": {"Sommerfeld coefficient": -336.5}, "volume_above_measured_percent": 8.6, "magnetic_order": "ferromagnetic"}], "meta-GGAs": [{"method": "MS2's bands alone, averaged over about 0.1 eV", "program": "VASP 6.6.1", "qualified_as": {"Sommerfeld coefficient": "in its own ferromagnetic order"}, "values": {"Sommerfeld coefficient": 8.1}, "minus_measured": {"Sommerfeld coefficient": -341.9}, "volume_above_measured_percent": -2.2, "magnetic_order": "ferromagnetic, undecided"}, {"method": "OFR2's bands alone, averaged over about 0.1 eV", "program": "VASP 6.6.1", "values": {"Sommerfeld coefficient": 13.6}, "minus_measured": {"Sommerfeld coefficient": -336.4}, "volume_above_measured_percent": -2.5, "magnetic_order": "none"}, {"method": "revTPSS's bands alone, averaged over about 0.1 eV", "program": "VASP 6.6.1", "qualified_as": {"Sommerfeld coefficient": "in its own antiferromagnetic order"}, "values": {"Sommerfeld coefficient": 10.7}, "minus_measured": {"Sommerfeld coefficient": -339.3}, "volume_above_measured_percent": -3.1, "magnetic_order": "antiferromagnetic, undecided"}, {"method": "r²SCAN's bands alone, averaged over about 0.1 eV", "program": "our DFT code", "qualified_as": {"Sommerfeld coefficient": "in its own ferromagnetic order"}, "values": {"Sommerfeld coefficient": 7.5}, "minus_measured": {"Sommerfeld coefficient": -342.5}, "volume_above_measured_percent": 0.0, "magnetic_order": "ferromagnetic", "vCPU_hours": 3.8, "longest_run": "Our DFT code, r²SCAN single point (20 atoms, 432 k-points, spin-polarised): 8.6 min on 16 vCPUs (AMD EPYC)"}, {"method": "r²SCAN's bands alone, averaged over about 0.1 eV", "program": "VASP 6.6.1", "qualified_as": {"Sommerfeld coefficient": "in its own ferromagnetic order"}, "values": {"Sommerfeld coefficient": 7.4}, "minus_measured": {"Sommerfeld coefficient": -342.6}, "volume_above_measured_percent": 0.0, "magnetic_order": "ferromagnetic"}, {"method": "r²SCAN+D3's bands alone, averaged over about 0.1 eV", "program": "our DFT code", "qualified_as": {"Sommerfeld coefficient": "in its own ferromagnetic order"}, "values": {"Sommerfeld coefficient": 7.6}, "minus_measured": {"Sommerfeld coefficient": -342.4}, "volume_above_measured_percent": -1.6, "magnetic_order": "ferromagnetic", "vCPU_hours": 5.0, "longest_run": "Our DFT code, r²SCAN+D3 single point (20 atoms, 432 k-points, spin-polarised): 7.5 min on 16 vCPUs (AMD EPYC)"}, {"method": "r²SCAN+D4's bands alone, averaged over about 0.1 eV", "program": "our DFT code", "qualified_as": {"Sommerfeld coefficient": "in its own ferromagnetic order"}, "values": {"Sommerfeld coefficient": 7.5}, "minus_measured": {"Sommerfeld coefficient": -342.5}, "volume_above_measured_percent": -1.0, "magnetic_order": "ferromagnetic", "vCPU_hours": 7.5, "longest_run": "Our DFT code, r²SCAN+D4 single point (20 atoms, 288 k-points, spin-polarised): 8.9 min on 32 vCPUs (AMD EPYC)"}, {"method": "r²SCAN+rVV10's bands alone, averaged over about 0.1 eV", "program": "our DFT code", "qualified_as": {"Sommerfeld coefficient": "in its own ferromagnetic order"}, "values": {"Sommerfeld coefficient": 7.6}, "minus_measured": {"Sommerfeld coefficient": -342.4}, "volume_above_measured_percent": -1.0, "magnetic_order": "ferromagnetic", "vCPU_hours": 2.9, "longest_run": "Our DFT code, r²SCAN+rVV10 single point (20 atoms, 144 k-points, spin-polarised, light settings): 3.2 min on 16 vCPUs (AMD EPYC)"}, {"method": "SCAN's bands alone, averaged over about 0.1 eV", "program": "VASP 6.6.1", "qualified_as": {"Sommerfeld coefficient": "in its own ferromagnetic order"}, "values": {"Sommerfeld coefficient": 9.2}, "minus_measured": {"Sommerfeld coefficient": -340.8}, "volume_above_measured_percent": -1.9, "magnetic_order": "ferromagnetic"}]}, "without_a_value": [{"methods": ["optB86b-vdW in VASP", "vdW-DF3-opt2 in VASP", "LAK in VASP"], "why": "It gave no result. The electrons settled in another state when the bands were calculated."}]}